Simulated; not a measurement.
{"formula": "Mo3Ga", "space_group": "Pm-3n", "property": "formation and cohesive energy", "units": {"formation energy": "eV per atom", "cohesive energy": "eV per atom"}, "notes": ["A measured enthalpy of formation is usually for about 298 K, and from the elements in their standard states. It includes zero-point motion and the heat that the compound and its elements take up from 0 K, which a calculated formation energy leaves out.", "The measured volume is a single paper's, mostly at room temperature, and other papers' can differ from it by 1 or 2%.", "The starting structure is a measured one from the Crystallography Open Database, with 8 atoms in the primitive cell.", "A method without structure_from relaxed the crystal itself. Its time sums all of its runs on this crystal, with any search of magnetic orders. A method with structure_from starts from that ground state, whose runs its time leaves out, and so does one with relaxed_again_from, which then relaxes the crystal by its own method. Runs on elements and free atoms, which many crystals share, are mostly left out too. Machines differ, so like runs' times can differ severalfold. K-points are counted before symmetry."], "measured": [{"quantity": "enthalpy of formation", "value": -0.172, "conditions": "give or take 0.026, by direct synthesis calorimetry, taken here to be of the form with space group Pm-3n", "source": "Meschel and Kleppa, Journal of Alloys and Compounds, 2000"}, {"quantity": "cohesive energy", "value": 6.0, "conditions": "as an enthalpy, which we made from the first enthalpy of formation above and the elements' measured enthalpies of atomisation at 298 K", "source": "for the elements, McBride et al., NASA Glenn Coefficients for Calculating Thermodynamic Properties of Individual Species, 2002", "remark": "Vibrations, and the free atoms' spin–orbit coupling, usually put such a value below the cohesive energy that is calculated without them, most of all with light or with heavy elements."}], "calculated": {"learned potentials": [{"method": "MACE-MPA-0 (a learned potential that was trained on PBE), at its own relaxed structure and not DFT's", "program": "UPET 0.3.1; MACE 0.3.16; ASE 3.30", "values": {"formation energy": -0.172}, "minus_measured": {"formation energy": 0.0}, "vCPU_hours": 0.12, "longest_run": "The learned potentials MACE-MPA-0, PET-MAD, PET-OMat and PET-OMATPES, relaxation in each (1 atom): 24 s on 4 vCPUs (AMD EPYC)", "time_is_shared_with": ["PET-MAD", "PET-OMATPES", "PET-OMat"]}, {"method": "PET-MAD (a learned potential that was trained on r²SCAN), at its own relaxed structure and not DFT's", "program": "UPET 0.3.1; MACE 0.3.16; ASE 3.30", "values": {"formation energy": -0.18}, "minus_measured": {"formation energy": -0.008}, "vCPU_hours": 0.12, "longest_run": "The learned potentials MACE-MPA-0, PET-MAD, PET-OMat and PET-OMATPES, relaxation in each (1 atom): 24 s on 4 vCPUs (AMD EPYC)", "time_is_shared_with": ["PET-OMATPES", "PET-OMat", "MACE-MPA-0"]}, {"method": "PET-OMat (a learned potential that was trained on PBE), at its own relaxed structure and not DFT's", "program": "UPET 0.3.1; MACE 0.3.16; ASE 3.30", "values": {"formation energy": -0.14}, "minus_measured": {"formation energy": 0.032}, "vCPU_hours": 0.12, "longest_run": "The learned potentials MACE-MPA-0, PET-MAD, PET-OMat and PET-OMATPES, relaxation in each (1 atom): 24 s on 4 vCPUs (AMD EPYC)", "time_is_shared_with": ["PET-MAD", "PET-OMATPES", "MACE-MPA-0"]}, {"method": "PET-OMATPES (a learned potential that was trained on r²SCAN), at its own relaxed structure and not DFT's", "program": "UPET 0.3.1; MACE 0.3.16; ASE 3.30", "values": {"formation energy": -0.18}, "minus_measured": {"formation energy": -0.008}, "vCPU_hours": 0.12, "longest_run": "The learned potentials MACE-MPA-0, PET-MAD, PET-OMat and PET-OMATPES, relaxation in each (1 atom): 24 s on 4 vCPUs (AMD EPYC)", "time_is_shared_with": ["PET-MAD", "PET-OMat", "MACE-MPA-0"]}], "the local density approximation": [{"method": "LDA", "program": "our DFT code", "notes": ["Its PAW files were made for PBE, and in tests two programs' LDA formation energies typically differed by 0.01 eV per atom, and by 0.02 in oxides."], "values": {"formation energy": -0.208}, "minus_measured": {"formation energy": -0.036}, "volume_above_measured_percent": -4.0, "vCPU_hours": 0.033, "longest_run": "Our DFT code, LDA single point with band energies (8 atoms, 500 k-points, bands at 85 k-points): 6 s on 4 vCPUs (AMD EPYC)"}], "GGAs": [{"method": "AM05", "program": "VASP 6.6.1", "values": {"formation energy": -0.205}, "minus_measured": {"formation energy": -0.033}, "volume_above_measured_percent": -2.4}, {"method": "BLYP", "program": "our DFT code", "values": {"formation energy": -0.075}, "minus_measured": {"formation energy": 0.097}, "volume_above_measured_percent": 5.4, "vCPU_hours": 0.037, "longest_run": "Our DFT code, BLYP relaxation (8 atoms, 500 k-points, 5 steps): 6 s on 4 vCPUs (AMD EPYC)"}, {"method": "PBE", "program": "VASP 6.6.1", "values": {"formation energy": -0.159}, "minus_measured": {"formation energy": 0.013}, "volume_above_measured_percent": 1.3}, {"method": "PBE", "program": "our DFT code", "values": {"formation energy": -0.161}, "minus_measured": {"formation energy": 0.011}, "volume_above_measured_percent": 1.2, "vCPU_hours": 0.034, "longest_run": "Our DFT code, PBE single point with band energies (8 atoms, 500 k-points, bands at 100 k-points): 6 s on 4 vCPUs (AMD EPYC)"}, {"method": "PBEsol", "program": "our DFT code", "values": {"formation energy": -0.195}, "minus_measured": {"formation energy": -0.023}, "volume_above_measured_percent": -2.0, "vCPU_hours": 0.033, "longest_run": "Our DFT code, PBEsol single point with band energies (8 atoms, 500 k-points, bands at 85 k-points): 6 s on 4 vCPUs (AMD EPYC)"}, {"method": "PBEsol", "program": "VASP 6.6.1", "values": {"formation energy": -0.192}, "minus_measured": {"formation energy": -0.02}, "volume_above_measured_percent": -1.9}, {"method": "revPBE", "program": "our DFT code", "values": {"formation energy": -0.151}, "minus_measured": {"formation energy": 0.021}, "volume_above_measured_percent": 2.3, "vCPU_hours": 0.036, "longest_run": "Our DFT code, revPBE relaxation (8 atoms, 500 k-points, 5 steps): 6 s on 4 vCPUs (AMD EPYC)"}, {"method": "RPBE", "program": "our DFT code", "values": {"formation energy": -0.147}, "minus_measured": {"formation energy": 0.025}, "volume_above_measured_percent": 2.8, "vCPU_hours": 0.037, "longest_run": "Our DFT code, RPBE single point with band energies (8 atoms, 500 k-points, bands at 100 k-points): 7 s on 4 vCPUs (AMD EPYC)"}], "GGAs with dispersion forces": [{"method": "BEEF-vdW", "program": "VASP 6.6.1", "values": {"formation energy": -0.145}, "minus_measured": {"formation energy": 0.027}, "volume_above_measured_percent": 1.8}, {"method": "optB86b-vdW", "program": "VASP 6.6.1", "values": {"formation energy": -0.161}, "minus_measured": {"formation energy": 0.011}, "volume_above_measured_percent": -0.3}, {"method": "optB88-vdW", "program": "VASP 6.6.1", "values": {"formation energy": -0.132}, "minus_measured": {"formation energy": 0.04}, "volume_above_measured_percent": 1.3}, {"method": "PBE+D3", "program": "our DFT code", "values": {"formation energy": -0.192}, "minus_measured": {"formation energy": -0.02}, "volume_above_measured_percent": -1.9, "vCPU_hours": 0.034, "longest_run": "Our DFT code, PBE+D3 single point with band energies (8 atoms, 500 k-points, bands at 85 k-points): 6 s on 4 vCPUs (AMD EPYC)"}, {"method": "rev-vdW-DF2", "program": "VASP 6.6.1", "values": {"formation energy": -0.151}, "minus_measured": {"formation energy": 0.021}, "volume_above_measured_percent": -0.1}, {"method": "revPBE+D3", "program": "our DFT code", "values": {"formation energy": -0.212}, "minus_measured": {"formation energy": -0.04}, "volume_above_measured_percent": -3.4, "vCPU_hours": 0.036, "longest_run": "Our DFT code, revPBE+D3 relaxation (8 atoms, 500 k-points, 5 steps): 6 s on 4 vCPUs (AMD EPYC)"}, {"method": "rVV10", "program": "VASP 6.6.1", "values": {"formation energy": -0.116}, "minus_measured": {"formation energy": 0.056}, "volume_above_measured_percent": 3.6}, {"method": "vdW-DF-cx", "program": "VASP 6.6.1", "values": {"formation energy": -0.177}, "minus_measured": {"formation energy": -0.005}, "volume_above_measured_percent": -1.4}, {"method": "vdW-DF2", "program": "VASP 6.6.1", "values": {"formation energy": -0.022}, "minus_measured": {"formation energy": 0.15}, "volume_above_measured_percent": 8.0}, {"method": "vdW-DF3-opt2", "program": "VASP 6.6.1", "values": {"formation energy": -0.153}, "minus_measured": {"formation energy": 0.019}, "volume_above_measured_percent": -0.4}, {"method": "BEEF-vdW, with its ensemble's spread", "program": "VASP 6.6.1", "relaxed_again_from": "r²SCAN", "uncertainty_of_the_calculation": {"formation energy": 0.07}, "values": {"formation energy": -0.145}, "minus_measured": {"formation energy": 0.027}}], "meta-GGAs": [{"method": "LAK", "program": "VASP 6.6.1", "values": {"formation energy": -0.177}, "minus_measured": {"formation energy": -0.005}, "volume_above_measured_percent": 3.6}, {"method": "MS2", "program": "VASP 6.6.1", "values": {"formation energy": -0.186}, "minus_measured": {"formation energy": -0.014}, "volume_above_measured_percent": -1.2}, {"method": "OFR2", "program": "VASP 6.6.1", "notes": ["In our tests this functional took one or more elements, which it isn't run on, to energies that seem too low by over 0.1 eV per atom. A compound could do the same."], "values": {"formation energy": -0.173}, "minus_measured": {"formation energy": -0.001}, "volume_above_measured_percent": -1.5}, {"method": "revTPSS", "program": "VASP 6.6.1", "notes": ["In our tests this functional took one or more elements, which it isn't run on, to energies that seem too low by over 0.1 eV per atom. A compound could do the same."], "values": {"formation energy": -0.217}, "minus_measured": {"formation energy": -0.045}, "volume_above_measured_percent": -1.4}, {"method": "r²SCAN", "program": "our DFT code", "values": {"formation energy": -0.187, "cohesive energy": 5.12}, "minus_measured": {"formation energy": -0.015, "cohesive energy": -0.88}, "volume_above_measured_percent": -0.4, "vCPU_hours": 0.04, "longest_run": "Our DFT code, r²SCAN single point with band energies (8 atoms, 500 k-points, bands at 100 k-points): 8 s on 4 vCPUs (AMD EPYC)"}, {"method": "r²SCAN", "program": "VASP 6.6.1", "values": {"formation energy": -0.188, "cohesive energy": 5.11}, "minus_measured": {"formation energy": -0.016, "cohesive energy": -0.89}, "volume_above_measured_percent": -0.3}, {"method": "r²SCAN", "program": "ABINIT 10.8.3", "values": {"formation energy": -0.189}, "minus_measured": {"formation energy": -0.017}, "volume_above_measured_percent": 0.1}, {"method": "r²SCAN+D3", "program": "our DFT code", "values": {"formation energy": -0.203}, "minus_measured": {"formation energy": -0.031}, "volume_above_measured_percent": -1.7, "vCPU_hours": 0.039, "longest_run": "Our DFT code, r²SCAN+D3 relaxation (8 atoms, 500 k-points, 5 steps): 7 s on 4 vCPUs (AMD EPYC)"}, {"method": "r²SCAN+D4", "program": "our DFT code", "values": {"formation energy": -0.2}, "minus_measured": {"formation energy": -0.028}, "volume_above_measured_percent": -1.1, "vCPU_hours": 0.042, "longest_run": "Our DFT code, r²SCAN+D4 relaxation (8 atoms, 500 k-points, 5 steps): 8 s on 4 vCPUs (AMD EPYC)"}, {"method": "r²SCAN+rVV10", "program": "our DFT code", "values": {"formation energy": -0.196, "cohesive energy": 5.46}, "minus_measured": {"formation energy": -0.024, "cohesive energy": -0.54}, "volume_above_measured_percent": -1.1, "vCPU_hours": 0.041, "longest_run": "Our DFT code, r²SCAN+rVV10 single point with band energies (8 atoms, 500 k-points, bands at 100 k-points): 8 s on 4 vCPUs (AMD EPYC)"}, {"method": "r²SCAN-L", "program": "VASP 6.6.1", "notes": ["In our tests this functional took one or more elements, which it isn't run on, to energies that seem too low by over 0.1 eV per atom. A compound could do the same."], "values": {"formation energy": -0.156}, "minus_measured": {"formation energy": 0.016}, "volume_above_measured_percent": 0.7}, {"method": "SCAN", "program": "VASP 6.6.1", "values": {"formation energy": -0.189}, "minus_measured": {"formation energy": -0.017}, "volume_above_measured_percent": -1.0}], "hybrid functionals": [{"method": "B3LYP", "program": "our DFT code", "values": {"formation energy": -0.118}, "minus_measured": {"formation energy": 0.054}, "volume_above_measured_percent": 1.9, "vCPU_hours": 0.97, "longest_run": "Our DFT code, B3LYP single point (8 atoms, 5×5×5 k-mesh, spin-polarised): 71 s on 16 vCPUs (AMD EPYC)"}, {"method": "HSE06", "program": "our DFT code", "values": {"formation energy": -0.179}, "minus_measured": {"formation energy": -0.007}, "volume_above_measured_percent": -1.8, "vCPU_hours": 0.76, "longest_run": "Our DFT code, HSE06 relaxation (8 atoms, 5×5×5 k-mesh, 5 steps): 86 s on 16 vCPUs (Intel Xeon)"}, {"method": "HSE06", "program": "VASP 6.6.1", "values": {"formation energy": -0.181}, "minus_measured": {"formation energy": -0.009}, "volume_above_measured_percent": -2.3}, {"method": "HSE06+D3", "program": "our DFT code", "values": {"formation energy": -0.224}, "minus_measured": {"formation energy": -0.052}, "volume_above_measured_percent": -5.5, "vCPU_hours": 0.66, "longest_run": "Our DFT code, HSE06+D3 relaxation (8 atoms, 5×5×5 k-mesh, 5 steps): 82 s on 16 vCPUs (AMD EPYC)"}, {"method": "HSEsol", "program": "our DFT code", "values": {"formation energy": -0.202}, "minus_measured": {"formation energy": -0.03}, "volume_above_measured_percent": -3.7, "vCPU_hours": 0.56, "longest_run": "Our DFT code, HSEsol relaxation (8 atoms, 5×5×5 k-mesh, 5 steps): 48 s on 16 vCPUs (AMD EPYC)"}, {"method": "PBE0", "program": "our DFT code", "values": {"formation energy": -0.188}, "minus_measured": {"formation energy": -0.016}, "volume_above_measured_percent": -1.7, "vCPU_hours": 0.82, "longest_run": "Our DFT code, PBE0 single point (8 atoms, 5×5×5 k-mesh, spin-polarised): 60 s on 16 vCPUs (AMD EPYC)"}, {"method": "r²SCAN0", "program": "our DFT code", "values": {"formation energy": -0.197}, "minus_measured": {"formation energy": -0.025}, "volume_above_measured_percent": -2.4, "vCPU_hours": 0.78, "longest_run": "Our DFT code, r²SCAN0 single point (8 atoms, 5×5×5 k-mesh, spin-polarised): 53 s on 16 vCPUs (AMD EPYC)"}, {"method": "r²SCANh", "program": "our DFT code", "values": {"formation energy": -0.195}, "minus_measured": {"formation energy": -0.023}, "volume_above_measured_percent": -1.3, "vCPU_hours": 1.1, "longest_run": "Our DFT code, r²SCANh single point (8 atoms, 5×5×5 k-mesh, spin-polarised): 1.8 min on 16 vCPUs (AMD EPYC)"}], "the RPA": [{"method": "RPA", "program": "VASP 6.6.1", "structure_from": "r²SCAN", "uncertainty_of_the_calculation": {"formation energy": 0.03, "cohesive energy": 0.09}, "notes": ["The RPA's orbitals, r²SCAN's and not PBEsol's, were chosen here partly because they matched measured energies and volumes slightly better, in tests that may have included this crystal."], "values": {"formation energy": -0.19, "cohesive energy": 5.63}, "minus_measured": {"formation energy": -0.02, "cohesive energy": -0.37}}]}, "without_a_value": [{"methods": ["PBE+U in our DFT code"], "why": "Our set-up doesn't run it: PBE+U's Hubbard U and elements' energies were fitted to oxides, and don't hold in an alloy."}, {"methods": ["AFQMC on cohesion, on r²SCAN in our DFT code"], "why": "Our set-up doesn't run it: As it's set up here, AFQMC walks closed shells at one k-point, so it takes only an insulator without moments, and this crystal isn't one."}, {"methods": ["diffusion Monte Carlo on cohesion, on r²SCAN in our DFT code"], "why": "Our set-up doesn't run it: As it's set up here, diffusion Monte Carlo takes only an insulator without moments, and this crystal isn't one."}]}